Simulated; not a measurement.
{"formula": "NiO", "space_group": "Fm-3m", "property": "formation and cohesive energy", "units": {"formation energy": "eV per atom", "cohesive energy": "eV per atom"}, "notes": ["A measured enthalpy of formation is usually for about 298 K, and from the elements in their standard states. It includes zero-point motion and the heat that the compound and its elements take up from 0 K, which a calculated formation energy leaves out.", "The measured volume is a single paper's, mostly at room temperature, and other papers' can differ from it by 1 or 2%.", "The starting structure is a measured one from the Crystallography Open Database, with 2 atoms in the primitive cell.", "The ground states with a U are in r²SCAN+U (U = 2.4 eV on Ni) and PBE+U (U = 6.2 eV on Ni).", "Each ground state has the lowest of a few collinear magnetic orders, which needn't be the real crystal's.", "A method without structure_from relaxed the crystal itself. Its time sums all of its runs on this crystal, with any search of magnetic orders. A method with structure_from starts from that ground state, whose runs its time leaves out, and so does one with relaxed_again_from, which then relaxes the crystal by its own method. Runs on elements and free atoms, which many crystals share, are mostly left out too. Machines differ, so like runs' times can differ severalfold. K-points are counted before symmetry."], "notes_on_several_methods": [{"methods": ["B3LYP", "HSE06", "HSE06+D3", "HSEsol", "PBE0", "r²SCAN0", "r²SCANh"], "note": "Elemental Ni's magnetic order and energy are in doubt, since its d orbitals have several states. In our tests in HSE06, a ferromagnet of lower symmetry lay 0.05 eV per atom below the cubic one that was compared."}], "caution": "Some of these results are doubtful; see the notes after them.", "measured": [{"quantity": "enthalpy of formation", "value": -1.242, "conditions": "at 298.15 K, by combustion calorimetry, taken here to be of the form with space group Fm-3m", "source": "quoted by Hummel and Thoenen, Report TM-44-14-05, 2014"}, {"quantity": "cohesive energy", "value": 4.76, "conditions": "as an enthalpy, which we made from the first enthalpy of formation above and the elements' measured enthalpies of atomisation at 298 K", "source": "for the elements, McBride et al., NASA Glenn Coefficients for Calculating Thermodynamic Properties of Individual Species, 2002; Cox et al., CODATA Key Values for Thermodynamics, 1989", "remark": "Vibrations, and the free atoms' spin–orbit coupling, usually put such a value below the cohesive energy that is calculated without them, most of all with light or with heavy elements."}], "calculated": {"learned potentials": [{"method": "PET-OMATPES (a learned potential that was trained on r²SCAN), at its own relaxed structure and not DFT's", "program": "UPET 0.3.1; MACE 0.3.16; ASE 3.30", "values": {"formation energy": -1.083}, "minus_measured": {"formation energy": 0.159}, "vCPU_hours": 0.31, "longest_run": "The learned potentials MACE-MPA-0, PET-MAD, PET-OMat and PET-OMATPES, relaxation in each (35 atoms): 88 s on 4 vCPUs (AMD EPYC)"}], "the local density approximation": [{"method": "LDA", "program": "our DFT code", "notes": ["Its PAW files were made for PBE, and in tests two programs' LDA formation energies typically differed by 0.01 eV per atom, and by 0.02 in oxides."], "values": {"formation energy": -0.78}, "minus_measured": {"formation energy": 0.462}, "volume_above_measured_percent": -8.1, "magnetic_order": "antiferromagnetic", "vCPU_hours": 0.21, "longest_run": "Our DFT code, LDA relaxation (2 atoms, 17×17×17 k-mesh, spin-polarised, 6 steps): 63 s on 4 vCPUs (Intel Xeon)"}], "GGAs": [{"method": "BLYP", "program": "our DFT code", "values": {"formation energy": -0.728}, "minus_measured": {"formation energy": 0.514}, "volume_above_measured_percent": 5.5, "magnetic_order": "antiferromagnetic", "vCPU_hours": 0.12, "longest_run": "Our DFT code, BLYP relaxation (2 atoms, 17×17×17 k-mesh, spin-polarised, 7 steps): 23 s on 4 vCPUs (Intel Xeon)"}, {"method": "PBE", "program": "VASP 6.6.1", "values": {"formation energy": -0.63}, "minus_measured": {"formation energy": 0.612}, "volume_above_measured_percent": 1.2, "magnetic_order": "antiferromagnetic"}, {"method": "PBE", "program": "our DFT code", "values": {"formation energy": -0.625}, "minus_measured": {"formation energy": 0.617}, "volume_above_measured_percent": 1.1, "magnetic_order": "antiferromagnetic", "vCPU_hours": 0.14, "longest_run": "Our DFT code, PBE single point with band energies (4 atoms, 1,323 k-points, bands at 302 k-points, spin-polarised): 20 s on 4 vCPUs (Intel Xeon)"}, {"method": "PBEsol", "program": "our DFT code", "values": {"formation energy": -0.641}, "minus_measured": {"formation energy": 0.601}, "volume_above_measured_percent": -4.1, "magnetic_order": "antiferromagnetic", "vCPU_hours": 0.31, "longest_run": "Our DFT code, PBEsol relaxation (2 atoms, 17×17×17 k-mesh, spin-polarised, 7 steps): 71 s on 4 vCPUs (Intel Xeon)"}, {"method": "PBEsol", "program": "VASP 6.6.1", "values": {"formation energy": -0.647}, "minus_measured": {"formation energy": 0.595}, "volume_above_measured_percent": -3.8, "magnetic_order": "antiferromagnetic"}, {"method": "revPBE", "program": "our DFT code", "values": {"formation energy": -0.523}, "minus_measured": {"formation energy": 0.719}, "volume_above_measured_percent": 3.7, "magnetic_order": "antiferromagnetic", "vCPU_hours": 0.17, "longest_run": "Our DFT code, revPBE relaxation (2 atoms, 22×22×22 k-mesh, spin-polarised, 4 steps): 50 s on 4 vCPUs (Intel Xeon)"}, {"method": "RPBE", "program": "our DFT code", "values": {"formation energy": -0.522}, "minus_measured": {"formation energy": 0.72}, "volume_above_measured_percent": 4.7, "magnetic_order": "antiferromagnetic", "vCPU_hours": 0.11, "longest_run": "Our DFT code, RPBE relaxation (2 atoms, 22×22×22 k-mesh, spin-polarised, 4 steps): 17 s on 4 vCPUs (Intel Xeon)"}], "GGAs with dispersion forces": [{"method": "BEEF-vdW", "program": "VASP 6.6.1", "values": {"formation energy": -0.678}, "minus_measured": {"formation energy": 0.564}, "volume_above_measured_percent": 3.7, "magnetic_order": "antiferromagnetic"}, {"method": "optB86b-vdW", "program": "VASP 6.6.1", "values": {"formation energy": -0.76}, "minus_measured": {"formation energy": 0.482}, "volume_above_measured_percent": -1.4, "magnetic_order": "antiferromagnetic"}, {"method": "optB88-vdW", "program": "VASP 6.6.1", "values": {"formation energy": -0.848}, "minus_measured": {"formation energy": 0.394}, "volume_above_measured_percent": 0.4, "magnetic_order": "antiferromagnetic"}, {"method": "PBE+D3", "program": "our DFT code", "caution": "Some of these results are doubtful; see the notes after them.", "values": {"formation energy": -0.653}, "minus_measured": {"formation energy": 0.589}, "volume_above_measured_percent": -0.5, "magnetic_order": "antiferromagnetic", "vCPU_hours": 0.12, "longest_run": "Our DFT code, PBE+D3 relaxation (2 atoms, 22×22×22 k-mesh, spin-polarised, 4 steps): 20 s on 4 vCPUs (Intel Xeon)"}, {"method": "rev-vdW-DF2", "program": "VASP 6.6.1", "values": {"formation energy": -0.745}, "minus_measured": {"formation energy": 0.497}, "volume_above_measured_percent": -1.0, "magnetic_order": "antiferromagnetic"}, {"method": "revPBE+D3", "program": "our DFT code", "caution": "Some of these results are doubtful; see the notes after them.", "values": {"formation energy": -0.58}, "minus_measured": {"formation energy": 0.662}, "volume_above_measured_percent": 0.1, "magnetic_order": "antiferromagnetic", "vCPU_hours": 0.19, "longest_run": "Our DFT code, revPBE+D3 relaxation (2 atoms, 22×22×22 k-mesh, spin-polarised, 6 steps): 53 s on 4 vCPUs (Intel Xeon)"}, {"method": "rVV10", "program": "VASP 6.6.1", "values": {"formation energy": -0.831}, "minus_measured": {"formation energy": 0.411}, "volume_above_measured_percent": 3.4, "magnetic_order": "antiferromagnetic"}, {"method": "vdW-DF-cx", "program": "VASP 6.6.1", "values": {"formation energy": -0.702}, "minus_measured": {"formation energy": 0.54}, "volume_above_measured_percent": -2.8, "magnetic_order": "antiferromagnetic"}, {"method": "vdW-DF2", "program": "VASP 6.6.1", "values": {"formation energy": -0.942}, "minus_measured": {"formation energy": 0.3}, "volume_above_measured_percent": 9.3, "magnetic_order": "antiferromagnetic"}, {"method": "vdW-DF3-opt2", "program": "VASP 6.6.1", "values": {"formation energy": -0.77}, "minus_measured": {"formation energy": 0.472}, "volume_above_measured_percent": -1.5, "magnetic_order": "antiferromagnetic"}, {"method": "BEEF-vdW, with its ensemble's spread", "program": "VASP 6.6.1", "relaxed_again_from": "r²SCAN+U", "magnetic_order_of_its_ground_state": "antiferromagnetic", "uncertainty_of_the_calculation": {"formation energy": 0.23}, "values": {"formation energy": -0.678}, "minus_measured": {"formation energy": 0.564}}], "meta-GGAs": [{"method": "LAK", "program": "VASP 6.6.1", "values": {"formation energy": -1.402}, "minus_measured": {"formation energy": -0.16}, "volume_above_measured_percent": 3.4, "magnetic_order": "antiferromagnetic"}, {"method": "MS2", "program": "VASP 6.6.1", "values": {"formation energy": -1.109}, "minus_measured": {"formation energy": 0.133}, "volume_above_measured_percent": -1.1, "magnetic_order": "antiferromagnetic"}, {"method": "revTPSS", "program": "VASP 6.6.1", "notes": ["In our tests this functional took one or more elements, which it isn't run on, to energies that seem too low by over 0.1 eV per atom. A compound could do the same."], "values": {"formation energy": -0.727}, "minus_measured": {"formation energy": 0.515}, "volume_above_measured_percent": -1.5, "magnetic_order": "antiferromagnetic"}, {"method": "r²SCAN", "program": "our DFT code", "values": {"formation energy": -1.167, "cohesive energy": 4.91}, "minus_measured": {"formation energy": 0.075, "cohesive energy": 0.15}, "volume_above_measured_percent": -1.0, "magnetic_order": "antiferromagnetic", "vCPU_hours": 0.14, "longest_run": "Our DFT code, r²SCAN single point (2 atoms, 18×18×18 k-mesh, spin-polarised): 18 s on 4 vCPUs (Intel Xeon)"}, {"method": "r²SCAN", "program": "VASP 6.6.1", "values": {"formation energy": -1.18, "cohesive energy": 4.9}, "minus_measured": {"formation energy": 0.062, "cohesive energy": 0.14}, "volume_above_measured_percent": -0.9, "magnetic_order": "antiferromagnetic"}, {"method": "r²SCAN", "program": "ABINIT 10.8.3", "notes": ["With this program's PAW files, the formation energies of some oxides, nitrides and fluorides lay 0.04 to 0.07 eV per atom from another program's in tests."], "values": {"formation energy": -1.187}, "minus_measured": {"formation energy": 0.055}, "volume_above_measured_percent": -0.9, "magnetic_order": "antiferromagnetic"}, {"method": "r²SCAN+D3", "program": "our DFT code", "caution": "Some of these results are doubtful; see the notes after them.", "values": {"formation energy": -1.181}, "minus_measured": {"formation energy": 0.061}, "volume_above_measured_percent": -1.6, "magnetic_order": "antiferromagnetic", "vCPU_hours": 0.14, "longest_run": "Our DFT code, r²SCAN+D3 single point (8 atoms, 256 k-points, spin-polarised, light settings): 15 s on 4 vCPUs (Intel Xeon)"}, {"method": "r²SCAN+D4", "program": "our DFT code", "values": {"formation energy": -1.204}, "minus_measured": {"formation energy": 0.038}, "volume_above_measured_percent": -1.7, "magnetic_order": "antiferromagnetic", "vCPU_hours": 0.12, "longest_run": "Our DFT code, r²SCAN+D4 single point with band energies (4 atoms, 1,323 k-points, bands at 156 k-points, spin-polarised): 11 s on 4 vCPUs (Intel Xeon)"}, {"method": "r²SCAN+rVV10", "program": "our DFT code", "values": {"formation energy": -1.214, "cohesive energy": 5.09}, "minus_measured": {"formation energy": 0.028, "cohesive energy": 0.33}, "volume_above_measured_percent": -2.0, "magnetic_order": "antiferromagnetic", "vCPU_hours": 0.24, "longest_run": "Our DFT code, r²SCAN+rVV10 relaxation (4 atoms, 256 k-points, spin-polarised, 5 steps): 43 s on 4 vCPUs (Intel Xeon)"}], "functionals with a Hubbard U": [{"method": "PBE+U", "program": "our DFT code", "is_fitted_to_such_measurements": true, "notes": ["The reference energies of O₂, F₂, Cl₂ and each metal with a U, and most values of U, were fitted to measured formation enthalpies, which may have included this crystal's."], "values": {"formation energy": -1.183}, "minus_measured": {"formation energy": 0.059}, "volume_above_measured_percent": 5.4, "magnetic_order": "antiferromagnetic", "vCPU_hours": 0.13, "longest_run": "Our DFT code, PBE+U relaxation (4 atoms, 256 k-points, spin-polarised, 4 steps): 15 s on 4 vCPUs (Intel Xeon)"}, {"method": "r²SCAN+U", "program": "our DFT code", "is_fitted_to_such_measurements": true, "notes": ["The reference energies of O₂, F₂, Cl₂ and each metal with a U, and most values of U, were fitted to measured formation enthalpies, which may have included this crystal's."], "values": {"formation energy": -1.234}, "minus_measured": {"formation energy": 0.008}, "volume_above_measured_percent": 0.4, "magnetic_order": "antiferromagnetic", "vCPU_hours": 0.076, "longest_run": "Our DFT code, r²SCAN+U single point with band energies (4 atoms, 1,323 k-points, bands at 156 k-points, spin-polarised): 9 s on 4 vCPUs (Intel Xeon)"}], "hybrid functionals": [{"method": "B3LYP", "program": "our DFT code", "values": {"formation energy": -1.424}, "minus_measured": {"formation energy": -0.182}, "volume_above_measured_percent": 3.1, "magnetic_order": "antiferromagnetic", "vCPU_hours": 1.1, "longest_run": "Our DFT code, B3LYP relaxation (4 atoms, 256 k-points, spin-polarised, 5 steps): 70 s on 16 vCPUs (Intel Xeon)"}, {"method": "HSE06", "program": "our DFT code", "values": {"formation energy": -1.481}, "minus_measured": {"formation energy": -0.239}, "volume_above_measured_percent": -0.2, "magnetic_order": "antiferromagnetic", "vCPU_hours": 0.97, "longest_run": "Our DFT code, HSE06 relaxation (4 atoms, 256 k-points, spin-polarised, 4 steps): 50 s on 16 vCPUs (Intel Xeon)", "notes_on_the_results": {"notes": ["Its formation energy is from fcc Ni (space group Fm-3m, antiferromagnetic in the lowest state that our search found in HSE06, unlike the real metal) and O₂ molecules."]}}, {"method": "HSE06+D3", "program": "our DFT code", "caution": "Some of these results are doubtful; see the notes after them.", "values": {"formation energy": -1.492}, "minus_measured": {"formation energy": -0.25}, "volume_above_measured_percent": -1.6, "magnetic_order": "antiferromagnetic", "vCPU_hours": 1.4, "longest_run": "Our DFT code, r²SCAN+rVV10 single point with band energies (4 atoms, 1,323 k-points, bands at 37 k-points, spin-polarised): 2.5 min on 4 vCPUs (Intel Xeon)"}, {"method": "HSEsol", "program": "our DFT code", "values": {"formation energy": -1.482}, "minus_measured": {"formation energy": -0.24}, "volume_above_measured_percent": -3.5, "magnetic_order": "antiferromagnetic", "vCPU_hours": 1.4, "longest_run": "Our DFT code, HSEsol relaxation (4 atoms, 256 k-points, spin-polarised, 5 steps): 75 s on 16 vCPUs (Intel Xeon)"}, {"method": "PBE0", "program": "our DFT code", "values": {"formation energy": -1.499}, "minus_measured": {"formation energy": -0.257}, "volume_above_measured_percent": -0.2, "magnetic_order": "antiferromagnetic", "vCPU_hours": 2.7, "longest_run": "Our DFT code, PBE0 relaxation (4 atoms, 256 k-points, spin-polarised, 4 steps): 3.2 min on 16 vCPUs (Intel Xeon)", "notes_on_the_results": {"notes": ["Its formation energy is from fcc Ni (space group Fm-3m, antiferromagnetic in the lowest state that our search found in PBE0, unlike the real metal) and O₂ molecules."]}}, {"method": "r²SCAN0", "program": "our DFT code", "values": {"formation energy": -1.89}, "minus_measured": {"formation energy": -0.648}, "volume_above_measured_percent": -1.4, "magnetic_order": "antiferromagnetic", "vCPU_hours": 1.1, "longest_run": "Our DFT code, r²SCAN0 relaxation (4 atoms, 256 k-points, spin-polarised, 4 steps): 75 s on 16 vCPUs (Intel Xeon)", "notes_on_the_results": {"notes": ["Its formation energy is from fcc Ni (space group Fm-3m, antiferromagnetic in the lowest state that our search found in r²SCAN0, unlike the real metal) and O₂ molecules."]}}, {"method": "r²SCANh", "program": "our DFT code", "values": {"formation energy": -1.483}, "minus_measured": {"formation energy": -0.241}, "volume_above_measured_percent": -1.1, "magnetic_order": "antiferromagnetic", "vCPU_hours": 1.0, "longest_run": "Our DFT code, r²SCANh relaxation (2 atoms, 8×8×8 k-mesh, spin-polarised, 4 steps): 77 s on 16 vCPUs (Intel Xeon)"}], "the RPA": [{"method": "RPA", "program": "VASP 6.6.1", "structure_from": "r²SCAN+U", "magnetic_order_of_its_ground_state": "antiferromagnetic", "qualified_as": {"formation energy": "from ferromagnetic fcc Ni and O₂ molecules"}, "uncertainty_of_the_calculation": {"formation energy": 0.05, "cohesive energy": 0.31}, "notes": ["In our tests on six magnetic compounds with O, S or F and no f element, VASP's RPA missed the measured formation enthalpies by 0.05 eV per atom on average (r²SCAN by 0.08), and bound NiO 0.12 too weakly.", "The RPA's orbitals, r²SCAN's and not PBEsol's, were chosen here partly because they matched measured energies and volumes slightly better, in tests that may have included this crystal."], "values": {"formation energy": -1.13, "cohesive energy": 4.48}, "minus_measured": {"formation energy": 0.11, "cohesive energy": -0.28}}]}, "without_a_value": [{"methods": ["AM05 in VASP"], "why": "It ran, and gave no value of this that we count. Its report says: Elemental O couldn't be calculated in AM05, so there is no formation energy."}, {"methods": ["SCAN in VASP"], "why": "Our set-up doesn't run it."}, {"methods": ["r²SCAN-L in VASP"], "why": "Our set-up doesn't run it."}, {"methods": ["OFR2 in VASP"], "why": "Our set-up doesn't run it."}, {"methods": ["AFQMC on cohesion"], "why": "Our set-up doesn't run it: This set-up of AFQMC has no energy for a free atom of Ni."}, {"methods": ["diffusion Monte Carlo on cohesion"], "why": "Our set-up doesn't run it: As it's set up here, diffusion Monte Carlo takes only an insulator without moments, and this crystal isn't one."}], "notes_on_the_results": {"notes_on_several_methods": [{"methods": ["PBE+D3", "revPBE+D3", "r²SCAN+D3", "HSE06+D3"], "note": "D3's coefficients change steeply with this crystal's size, which may have given it a false cell, energy, modulus or magnetic order."}]}}